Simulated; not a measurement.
{"formula": "CdSO4", "space_group": "Pmn2_1", "property": "cell", "units": {"volume": "Å³ per atom", "a": "Å", "b": "Å", "c": "Å"}, "notes": ["The measured volume is a single paper's, mostly at room temperature, and other papers' can differ from it by 1 or 2%.", "A calculated cell leaves out zero-point and thermal expansion, unless its method names them.", "The starting structure is a measured one from the Crystallography Open Database, with 12 atoms in the primitive cell.", "This is the usual orthorhombic CdSO₄. We have no sound structure of the trigonal form that has also been reported.", "A method without structure_from relaxed the crystal itself. Its time sums all of its runs on this crystal, with any search of magnetic orders. A method with structure_from starts from that ground state, whose runs its time leaves out, and so does one with relaxed_again_from, which then relaxes the crystal by its own method. Runs on elements and free atoms, which many crystals share, are mostly left out too. Machines differ, so like runs' times can differ severalfold. K-points are counted before symmetry."], "measured": [{"quantity": "volume", "value": 12.12, "conditions": "at an unlisted temperature", "source": "Zeitschrift für Kristallographie 153, 121, 1980; COD 8103529"}, {"quantity": "a", "value": 6.558, "conditions": "at an unlisted temperature", "source": "Zeitschrift für Kristallographie 153, 121, 1980; COD 8103529"}, {"quantity": "b", "value": 4.698, "conditions": "at an unlisted temperature", "source": "Zeitschrift für Kristallographie 153, 121, 1980; COD 8103529"}, {"quantity": "c", "value": 4.719, "conditions": "at an unlisted temperature", "source": "Zeitschrift für Kristallographie 153, 121, 1980; COD 8103529"}], "calculated": {"learned potentials": [{"method": "MACE-MPA-0 (a learned potential that was trained on PBE), at its own relaxed structure and not DFT's", "program": "UPET 0.3.1; MACE 0.3.16; ASE 3.30", "calculation": "a look by learned potentials", "values": {"volume": 12.84}, "minus_measured": {"volume": 0.72}, "vCPU_hours": 0.49, "longest_run": "The learned potentials MACE-MPA-0, PET-MAD, PET-OMat and PET-OMATPES, relaxation in each (32 atoms): 1.9 min on 4 vCPUs (AMD EPYC)", "time_is_shared_with": ["PET-MAD", "PET-OMATPES", "PET-OMat"]}, {"method": "PET-MAD (a learned potential that was trained on r²SCAN), at its own relaxed structure and not DFT's", "program": "UPET 0.3.1; MACE 0.3.16; ASE 3.30", "calculation": "a look by learned potentials", "values": {"volume": 12.26}, "minus_measured": {"volume": 0.14}, "vCPU_hours": 0.49, "longest_run": "The learned potentials MACE-MPA-0, PET-MAD, PET-OMat and PET-OMATPES, relaxation in each (32 atoms): 1.9 min on 4 vCPUs (AMD EPYC)", "time_is_shared_with": ["PET-OMATPES", "PET-OMat", "MACE-MPA-0"]}, {"method": "PET-OMat (a learned potential that was trained on PBE), at its own relaxed structure and not DFT's", "program": "UPET 0.3.1; MACE 0.3.16; ASE 3.30", "calculation": "a look by learned potentials", "values": {"volume": 13.06}, "minus_measured": {"volume": 0.94}, "vCPU_hours": 0.49, "longest_run": "The learned potentials MACE-MPA-0, PET-MAD, PET-OMat and PET-OMATPES, relaxation in each (32 atoms): 1.9 min on 4 vCPUs (AMD EPYC)", "time_is_shared_with": ["PET-MAD", "PET-OMATPES", "MACE-MPA-0"]}, {"method": "PET-OMATPES (a learned potential that was trained on r²SCAN), at its own relaxed structure and not DFT's", "program": "UPET 0.3.1; MACE 0.3.16; ASE 3.30", "calculation": "a look by learned potentials", "values": {"volume": 12.23}, "minus_measured": {"volume": 0.11}, "vCPU_hours": 0.49, "longest_run": "The learned potentials MACE-MPA-0, PET-MAD, PET-OMat and PET-OMATPES, relaxation in each (32 atoms): 1.9 min on 4 vCPUs (AMD EPYC)", "time_is_shared_with": ["PET-MAD", "PET-OMat", "MACE-MPA-0"]}], "the local density approximation": [{"method": "LDA", "program": "our DFT code", "values": {"volume": 11.6, "a": 6.465, "b": 4.622, "c": 4.658}, "minus_measured": {"volume": -0.52, "a": -0.093, "b": -0.076, "c": -0.061}, "volume_above_measured_percent": -4.3, "vCPU_hours": 0.056, "longest_run": "Our DFT code, LDA relaxation (12 atoms, 72 k-points, 7 steps): 11 s on 4 vCPUs (AMD EPYC)"}], "GGAs": [{"method": "AM05", "program": "VASP 6.6.1", "values": {"volume": 12.61, "a": 6.488, "b": 4.816, "c": 4.842}, "minus_measured": {"volume": 0.49, "a": -0.07, "b": 0.118, "c": 0.123}, "volume_above_measured_percent": 4.1}, {"method": "BLYP", "program": "our DFT code", "values": {"volume": 13.58, "a": 6.602, "b": 4.955, "c": 4.983}, "minus_measured": {"volume": 1.46, "a": 0.044, "b": 0.257, "c": 0.264}, "volume_above_measured_percent": 12.1, "vCPU_hours": 0.061, "longest_run": "Our DFT code, BLYP relaxation (12 atoms, 72 k-points, 9 steps): 15 s on 4 vCPUs (AMD EPYC)"}, {"method": "PBE", "program": "VASP 6.6.1", "values": {"volume": 13.05, "a": 6.567, "b": 4.869, "c": 4.897}, "minus_measured": {"volume": 0.93, "a": 0.009, "b": 0.171, "c": 0.178}, "volume_above_measured_percent": 7.7}, {"method": "PBE", "program": "our DFT code", "values": {"volume": 13.07, "a": 6.57, "b": 4.871, "c": 4.899}, "minus_measured": {"volume": 0.95, "a": 0.012, "b": 0.173, "c": 0.18}, "volume_above_measured_percent": 7.8, "vCPU_hours": 0.061, "longest_run": "Our DFT code, PBE relaxation (12 atoms, 72 k-points, 9 steps): 15 s on 4 vCPUs (AMD EPYC)"}, {"method": "PBEsol", "program": "our DFT code", "values": {"volume": 12.27, "a": 6.518, "b": 4.737, "c": 4.769}, "minus_measured": {"volume": 0.15, "a": -0.04, "b": 0.039, "c": 0.05}, "volume_above_measured_percent": 1.3, "vCPU_hours": 0.06, "longest_run": "Our DFT code, PBEsol single point with band energies (12 atoms, 72 k-points, bands at 103 k-points): 13 s on 4 vCPUs (AMD EPYC)"}, {"method": "PBEsol", "program": "VASP 6.6.1", "values": {"volume": 12.26, "a": 6.525, "b": 4.732, "c": 4.766}, "minus_measured": {"volume": 0.14, "a": -0.033, "b": 0.034, "c": 0.047}, "volume_above_measured_percent": 1.2}, {"method": "revPBE", "program": "our DFT code", "values": {"volume": 13.75, "a": 6.589, "b": 4.996, "c": 5.013}, "minus_measured": {"volume": 1.63, "a": 0.031, "b": 0.298, "c": 0.294}, "volume_above_measured_percent": 13.5, "vCPU_hours": 0.056, "longest_run": "Our DFT code, revPBE single point with band energies (12 atoms, 72 k-points, bands at 92 k-points): 13 s on 4 vCPUs (AMD EPYC)"}, {"method": "RPBE", "program": "our DFT code", "values": {"volume": 13.96, "a": 6.602, "b": 5.029, "c": 5.044}, "minus_measured": {"volume": 1.84, "a": 0.044, "b": 0.331, "c": 0.325}, "volume_above_measured_percent": 15.2, "vCPU_hours": 0.061, "longest_run": "Our DFT code, RPBE relaxation (12 atoms, 72 k-points, 9 steps): 13 s on 4 vCPUs (AMD EPYC)"}], "GGAs with dispersion forces": [{"method": "BEEF-vdW", "program": "VASP 6.6.1", "values": {"volume": 13.26, "a": 6.602, "b": 4.897, "c": 4.92}, "minus_measured": {"volume": 1.14, "a": 0.044, "b": 0.199, "c": 0.201}, "volume_above_measured_percent": 9.4}, {"method": "optB86b-vdW", "program": "VASP 6.6.1", "values": {"volume": 12.29, "a": 6.582, "b": 4.716, "c": 4.752}, "minus_measured": {"volume": 0.17, "a": 0.024, "b": 0.018, "c": 0.033}, "volume_above_measured_percent": 1.5}, {"method": "optB88-vdW", "program": "VASP 6.6.1", "values": {"volume": 12.39, "a": 6.587, "b": 4.73, "c": 4.773}, "minus_measured": {"volume": 0.27, "a": 0.029, "b": 0.032, "c": 0.054}, "volume_above_measured_percent": 2.3}, {"method": "PBE+D3", "program": "our DFT code", "values": {"volume": 12.49, "a": 6.576, "b": 4.755, "c": 4.794}, "minus_measured": {"volume": 0.37, "a": 0.018, "b": 0.057, "c": 0.075}, "volume_above_measured_percent": 3.1, "vCPU_hours": 0.058, "longest_run": "Our DFT code, PBE+D3 single point with band energies (12 atoms, 72 k-points, bands at 103 k-points): 12 s on 4 vCPUs (AMD EPYC)"}, {"method": "rev-vdW-DF2", "program": "VASP 6.6.1", "values": {"volume": 12.35, "a": 6.579, "b": 4.728, "c": 4.762}, "minus_measured": {"volume": 0.23, "a": 0.021, "b": 0.03, "c": 0.043}, "volume_above_measured_percent": 1.9}, {"method": "revPBE+D3", "program": "our DFT code", "values": {"volume": 12.51, "a": 6.597, "b": 4.749, "c": 4.793}, "minus_measured": {"volume": 0.39, "a": 0.039, "b": 0.051, "c": 0.074}, "volume_above_measured_percent": 3.3, "vCPU_hours": 0.064, "longest_run": "Our DFT code, revPBE+D3 single point with band energies (12 atoms, 72 k-points, bands at 103 k-points): 13 s on 4 vCPUs (AMD EPYC)"}, {"method": "rVV10", "program": "VASP 6.6.1", "values": {"volume": 12.53, "a": 6.647, "b": 4.734, "c": 4.778}, "minus_measured": {"volume": 0.41, "a": 0.089, "b": 0.036, "c": 0.059}, "volume_above_measured_percent": 3.4}, {"method": "vdW-DF-cx", "program": "VASP 6.6.1", "values": {"volume": 12.21, "a": 6.565, "b": 4.707, "c": 4.74}, "minus_measured": {"volume": 0.09, "a": 0.007, "b": 0.009, "c": 0.021}, "volume_above_measured_percent": 0.7}, {"method": "vdW-DF2", "program": "VASP 6.6.1", "values": {"volume": 13.21, "a": 6.702, "b": 4.842, "c": 4.884}, "minus_measured": {"volume": 1.09, "a": 0.144, "b": 0.144, "c": 0.165}, "volume_above_measured_percent": 9.0}, {"method": "vdW-DF3-opt2", "program": "VASP 6.6.1", "values": {"volume": 12.24, "a": 6.569, "b": 4.708, "c": 4.751}, "minus_measured": {"volume": 0.12, "a": 0.011, "b": 0.01, "c": 0.032}, "volume_above_measured_percent": 1.0}], "meta-GGAs": [{"method": "LAK", "program": "VASP 6.6.1", "values": {"volume": 12.41, "a": 6.648, "b": 4.719, "c": 4.746}, "minus_measured": {"volume": 0.29, "a": 0.09, "b": 0.021, "c": 0.027}, "volume_above_measured_percent": 2.4}, {"method": "MS2", "program": "VASP 6.6.1", "values": {"volume": 12.27, "a": 6.556, "b": 4.724, "c": 4.754}, "minus_measured": {"volume": 0.15, "a": -0.002, "b": 0.026, "c": 0.035}, "volume_above_measured_percent": 1.3}, {"method": "revTPSS", "program": "VASP 6.6.1", "values": {"volume": 12.52, "a": 6.591, "b": 4.76, "c": 4.787}, "minus_measured": {"volume": 0.4, "a": 0.033, "b": 0.062, "c": 0.068}, "volume_above_measured_percent": 3.3}, {"method": "r²SCAN", "program": "our DFT code", "values": {"volume": 12.24, "a": 6.578, "b": 4.712, "c": 4.741}, "minus_measured": {"volume": 0.12, "a": 0.02, "b": 0.014, "c": 0.022}, "volume_above_measured_percent": 1.1, "vCPU_hours": 0.068, "longest_run": "Our DFT code, r²SCAN relaxation (12 atoms, 72 k-points, 6 steps): 14 s on 4 vCPUs (AMD EPYC)"}, {"method": "r²SCAN", "program": "VASP 6.6.1", "values": {"volume": 12.24, "a": 6.577, "b": 4.709, "c": 4.742}, "minus_measured": {"volume": 0.12, "a": 0.019, "b": 0.011, "c": 0.023}, "volume_above_measured_percent": 1.0}, {"method": "r²SCAN", "program": "ABINIT 10.8.3", "values": {"volume": 12.24, "a": 6.579, "b": 4.71, "c": 4.741}, "minus_measured": {"volume": 0.12, "a": 0.021, "b": 0.012, "c": 0.022}, "volume_above_measured_percent": 1.1}, {"method": "r²SCAN+D3", "program": "our DFT code", "values": {"volume": 12.05, "a": 6.576, "b": 4.674, "c": 4.703}, "minus_measured": {"volume": -0.07, "a": 0.018, "b": -0.024, "c": -0.016}, "volume_above_measured_percent": -0.6, "vCPU_hours": 0.068, "longest_run": "Our DFT code, r²SCAN+D3 relaxation (12 atoms, 72 k-points, 7 steps): 15 s on 4 vCPUs (AMD EPYC)"}, {"method": "r²SCAN+D4", "program": "our DFT code", "values": {"volume": 12.06, "a": 6.575, "b": 4.677, "c": 4.706}, "minus_measured": {"volume": -0.06, "a": 0.017, "b": -0.021, "c": -0.013}, "volume_above_measured_percent": -0.5, "vCPU_hours": 0.069, "longest_run": "Our DFT code, r²SCAN+D4 relaxation (12 atoms, 72 k-points, 7 steps): 15 s on 4 vCPUs (AMD EPYC)"}, {"method": "r²SCAN+rVV10", "program": "our DFT code", "values": {"volume": 11.98, "a": 6.578, "b": 4.659, "c": 4.69}, "minus_measured": {"volume": -0.14, "a": 0.02, "b": -0.039, "c": -0.029}, "volume_above_measured_percent": -1.1, "vCPU_hours": 0.096, "longest_run": "Our DFT code, r²SCAN+rVV10 relaxation (12 atoms, 72 k-points, 7 steps): 16 s on 4 vCPUs (AMD EPYC)"}, {"method": "SCAN", "program": "VASP 6.6.1", "values": {"volume": 12.1, "a": 6.562, "b": 4.692, "c": 4.716}, "minus_measured": {"volume": -0.02, "a": 0.004, "b": -0.006, "c": -0.003}, "volume_above_measured_percent": -0.1}], "hybrid functionals": [{"method": "B3LYP", "program": "our DFT code", "values": {"volume": 13.01, "a": 6.543, "b": 4.869, "c": 4.9}, "minus_measured": {"volume": 0.89, "a": -0.015, "b": 0.171, "c": 0.181}, "volume_above_measured_percent": 7.4, "vCPU_hours": 0.34, "longest_run": "Our DFT code, B3LYP relaxation (12 atoms, 24 k-points, 8 steps): 42 s on 16 vCPUs (AMD EPYC)"}, {"method": "HSE06", "program": "our DFT code", "values": {"volume": 12.63, "a": 6.516, "b": 4.808, "c": 4.836}, "minus_measured": {"volume": 0.51, "a": -0.042, "b": 0.11, "c": 0.117}, "volume_above_measured_percent": 4.2, "vCPU_hours": 0.26, "longest_run": "Our DFT code, HSE06 relaxation (12 atoms, 24 k-points, 7 steps): 24 s on 16 vCPUs (Intel Xeon)"}, {"method": "HSE06", "program": "VASP 6.6.1", "values": {"volume": 12.61, "a": 6.519, "b": 4.806, "c": 4.83}, "minus_measured": {"volume": 0.49, "a": -0.039, "b": 0.108, "c": 0.111}, "volume_above_measured_percent": 4.1}, {"method": "HSE06+D3", "program": "our DFT code", "values": {"volume": 12.1, "a": 6.522, "b": 4.702, "c": 4.735}, "minus_measured": {"volume": -0.02, "a": -0.036, "b": 0.004, "c": 0.016}, "volume_above_measured_percent": -0.1, "vCPU_hours": 0.32, "longest_run": "Our DFT code, HSE06+D3 relaxation (12 atoms, 24 k-points, 8 steps): 29 s on 16 vCPUs (Intel Xeon)"}, {"method": "HSEsol", "program": "our DFT code", "values": {"volume": 12.06, "a": 6.477, "b": 4.713, "c": 4.741}, "minus_measured": {"volume": -0.06, "a": -0.081, "b": 0.015, "c": 0.022}, "volume_above_measured_percent": -0.5, "vCPU_hours": 0.74, "longest_run": "Our DFT code, HSEsol relaxation (12 atoms, 24 k-points, 8 steps): 2.1 min on 16 vCPUs (AMD EPYC)"}, {"method": "PBE0", "program": "our DFT code", "values": {"volume": 12.59, "a": 6.516, "b": 4.802, "c": 4.83}, "minus_measured": {"volume": 0.47, "a": -0.042, "b": 0.104, "c": 0.111}, "volume_above_measured_percent": 3.9, "vCPU_hours": 0.34, "longest_run": "Our DFT code, PBE0 relaxation (12 atoms, 24 k-points, 7 steps): 40 s on 16 vCPUs (Intel Xeon)"}, {"method": "r²SCAN0", "program": "our DFT code", "values": {"volume": 12.08, "a": 6.533, "b": 4.699, "c": 4.724}, "minus_measured": {"volume": -0.04, "a": -0.025, "b": 0.001, "c": 0.005}, "volume_above_measured_percent": -0.3, "vCPU_hours": 0.27, "longest_run": "Our DFT code, r²SCAN0 relaxation (12 atoms, 24 k-points, 8 steps): 27 s on 16 vCPUs (Intel Xeon)"}, {"method": "r²SCANh", "program": "our DFT code", "values": {"volume": 12.18, "a": 6.558, "b": 4.707, "c": 4.735}, "minus_measured": {"volume": 0.06, "a": 0.0, "b": 0.009, "c": 0.016}, "volume_above_measured_percent": 0.5, "vCPU_hours": 0.23, "longest_run": "Our DFT code, r²SCANh relaxation (12 atoms, 24 k-points, 6 steps): 20 s on 16 vCPUs (AMD EPYC)"}]}, "without_a_value": [{"methods": ["r²SCAN-L in VASP"], "why": "Our set-up doesn't run it."}, {"methods": ["OFR2 in VASP"], "why": "Our set-up doesn't run it."}]}